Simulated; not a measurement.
{"formula": "SnTe", "space_group": "Fm-3m", "property": "permittivity and refractive index", "units": {}, "notes": ["The starting structure is a measured one from the Crystallography Open Database, with 2 atoms in the primitive cell.", "A method without structure_from relaxed the crystal itself. Its time sums all of its runs on this crystal, with any search of magnetic orders. A method with structure_from starts from that ground state, whose runs its time leaves out, and so does one with relaxed_again_from, which then relaxes the crystal by its own method. Runs on elements and free atoms, which many crystals share, are mostly left out too. Machines differ, so like runs' times can differ severalfold. K-points are counted before symmetry."], "measured": [{"quantity": "electronic permittivity", "value": 45, "source": "quoted by Sihi and Pandey, arXiv:2008.05694, 2020"}], "calculated": {"GGAs": [{"method": "BLYP", "program": "dft", "structure_from": "BLYP", "calculation": "the dielectric response", "caution": "Some of these results are doubtful; see the notes after them.", "values": {"electronic permittivity": 38.1}, "minus_measured": {"electronic permittivity": -6.9}, "vCPU_hours": 0.023, "longest_run": "BLYP DFPT Γ-point phonons, permittivity and Born charges with their ground state (2 atoms, 8×8×8 k-mesh, 10×10×10 non-uniform k-mesh for the field's response in a reduced basis): 21 s on 4 vCPUs (Intel Xeon)", "notes_on_the_results": {"notes": ["In BLYP, whose gaps are usually too narrow, the least direct gap is only 0.40 eV, so the index and the figures that follow from it may be too large.", "The static permittivity is too unsure to count as a result.", "A vibration at Γ is imaginary, at 67i cm⁻¹, so in BLYP the crystal would distort, unless zero-point motion or heat holds it."]}}], "hybrid functionals": [{"method": "HSE06", "program": "dft", "structure_from": "HSE06", "calculation": "the dielectric response", "caution": "Some of these results are doubtful; see the notes after them.", "values": {"electronic permittivity": 43.8}, "minus_measured": {"electronic permittivity": -1.2}, "vCPU_hours": 1.1, "longest_run": "HSE06 DFPT permittivity and Born charges with their ground state (2 atoms, 5×5×5 k-mesh, 12×12×12 non-uniform k-mesh for the field's response in a reduced basis, 3×3×3 k-mesh for the exact exchange in that response): 2.2 min on 16 vCPUs (Intel Xeon)", "notes_on_the_results": {"notes": ["The static permittivity is too unsure to count as a result.", "A vibration at Γ is imaginary, at 49i cm⁻¹, so in HSE06 the crystal would distort, unless zero-point motion or heat holds it."]}}, {"method": "HSE06, on the structure from r²SCAN", "program": "dft", "structure_from": "r²SCAN", "calculation": "the electrons' response", "values": {"electronic permittivity": 42.6}, "minus_measured": {"electronic permittivity": -2.4}, "vCPU_hours": 0.26, "longest_run": "HSE06 DFPT permittivity and Born charges with their ground state (2 atoms, 5×5×5 k-mesh, 12×12×12 non-uniform k-mesh for the field's response in a reduced basis, 3×3×3 k-mesh for the exact exchange in that response): 54 s on 16 vCPUs (Intel Xeon)"}, {"method": "HSEsol", "program": "dft", "structure_from": "HSEsol", "calculation": "the dielectric response", "caution": "Some of these results are doubtful; see the notes after them.", "values": {"electronic permittivity": 53.0}, "minus_measured": {"electronic permittivity": 8.0}, "vCPU_hours": 1.0, "longest_run": "HSEsol DFPT permittivity and Born charges with their ground state (2 atoms, 5×5×5 k-mesh, 16×16×16 non-uniform k-mesh for the field's response in a reduced basis, 3×3×3 k-mesh for the exact exchange in that response): 2.0 min on 16 vCPUs (Intel Xeon)", "notes_on_the_results": {"notes": ["The static permittivity is too unsure to count as a result.", "A vibration at Γ is imaginary, at 42i cm⁻¹, so in HSEsol the crystal would distort, unless zero-point motion or heat holds it."]}}]}, "without_a_value": [{"methods": ["an absorption spectrum", "an absorption spectrum (gap: G0W0)", "an absorption spectrum (gap: own)"], "why": "It ran, and gave no value of this that we count. Its report says: The unshifted direct gap is under 0.15 eV. The dipoles grow as one over that gap, and a shift doesn't shrink them, so the absorption near the edge can be far too high. These values therefore don't count as results."}, {"methods": ["the dielectric response, on r²SCAN+rVV10"], "why": "Our set-up doesn't run it: A permittivity needs an insulator, and this crystal has no gap, or almost none. That goes by its ground state in r²SCAN+rVV10, and not by the real crystal."}, {"methods": ["the dielectric response, on HSE06+D3"], "why": "Our set-up doesn't run it: A permittivity needs an insulator, and this crystal has no gap, or almost none. That goes by its ground state in HSE06+D3, and not by the real crystal."}, {"methods": ["the dielectric response, on PBE0", "the dielectric response, on B3LYP", "the dielectric response, on r²SCANh", "the dielectric response, on r²SCAN0"], "why": "It ran, and gave no value of this that we count. Its report says: This tool's values are printed only as calculated, and are too unsure to count as results. The response to a field didn't converge with the k-points of our usual mesh, nor with those of a finer one."}, {"methods": ["the dielectric response, on LDA"], "why": "Our set-up doesn't run it: A permittivity needs an insulator, and this crystal has no gap, or almost none. That goes by its ground state in LDA, and not by the real crystal."}, {"methods": ["the dielectric response, on PBEsol"], "why": "Our set-up doesn't run it: A permittivity needs an insulator, and this crystal has no gap, or almost none. That goes by its ground state in PBEsol, and not by the real crystal."}, {"methods": ["the dielectric response, on RPBE"], "why": "It ran, and gave no value of this that we count. Its report says: This tool's values are printed only as calculated, and are too unsure to count as results. In RPBE the least direct gap is only 0.18 eV, which is under the limit that we set for relying on the response to a field."}, {"methods": ["the dielectric response, on revPBE"], "why": "It ran, and gave no value of this that we count. Its report says: This tool's values are printed only as calculated, and are too unsure to count as results. In revPBE the least direct gap is only 0.14 eV, which is under the limit that we set for relying on the response to a field."}, {"methods": ["the dielectric response, on revPBE+D3"], "why": "Our set-up doesn't run it: A permittivity needs an insulator, and this crystal has no gap, or almost none. That goes by its ground state in revPBE+D3, and not by the real crystal."}, {"methods": ["the dielectric response, on r²SCAN"], "why": "It ran, and gave no value of this that we count. Its report says: This tool's values are printed only as calculated, and are too unsure to count as results. In r²SCAN the least direct gap is only 0.13 eV, which is under the limit that we set for relying on the response to a field."}, {"methods": ["the dielectric response, on r²SCAN+D3"], "why": "It ran, and gave no value of this that we count. Its report says: This tool's values are printed only as calculated, and are too unsure to count as results. In r²SCAN+D3 the gap is only 0.07 eV, which is under the limit that we set for relying on the response to a field."}, {"methods": ["the dielectric response, on r²SCAN+D4"], "why": "It ran, and gave no value of this that we count. Its report says: This tool's values are printed only as calculated, and are too unsure to count as results. In r²SCAN+D4 the gap is only 0.09 eV, which is under the limit that we set for relying on the response to a field."}, {"methods": ["the electrons' response (functional: pbesol)"], "why": "It ran, and gave no value of this that we count. Its report says: Electronic permittivity: no result. In PBEsol the crystal has no gap, or almost none, and so no permittivity."}, {"methods": ["the electrons' response (functional: r2scan)"], "why": "It ran, and gave no value of this that we count. Its report says: This tool's values are printed only as calculated, and are too unsure to count as results. In r²SCAN the least direct gap is under 0.3 eV, which is the limit that we set for relying on the response to a field."}, {"methods": ["an absorption spectrum with spin–orbit coupling"], "why": "It ran, and gave no value of this that we count."}, {"methods": ["the dielectric response, on PBE"], "why": "It ran, and gave no value of this that we count. Its report says: This tool's values are printed only as calculated, and are too unsure to count as results. In PBE the gap is only 0.05 eV, which is under the limit that we set for relying on the response to a field."}, {"methods": ["the dielectric response, on PBE+D3"], "why": "Our set-up doesn't run it: A permittivity needs an insulator, and this crystal has no gap, or almost none. That goes by its ground state in PBE+D3, and not by the real crystal."}]}